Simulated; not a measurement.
{"formula": "YB2", "space_group": "P6/mmm", "property": "cell", "units": {"volume": "Å³ per atom", "a": "Å", "c": "Å"}, "notes": ["The measured volume is a single paper's, mostly at room temperature, and other papers' can differ from it by 1 or 2%.", "A calculated cell leaves out zero-point and thermal expansion, unless its method names them.", "The starting structure is a measured one from the Crystallography Open Database, with 3 atoms in the primitive cell.", "A method without structure_from relaxed the crystal itself. Its time sums all of its runs on this crystal, with any search of magnetic orders. A method with structure_from starts from that ground state, whose runs its time leaves out, and so does one with relaxed_again_from, which then relaxes the crystal by its own method. Runs on elements and free atoms, which many crystals share, are mostly left out too. Machines differ, so like runs' times can differ severalfold. K-points are counted before symmetry."], "measured": [{"quantity": "volume", "value": 12.12, "conditions": "at an unlisted temperature", "source": "High Temperatures-High Pressures 22, 453, 1990; COD 1510853"}, {"quantity": "a", "value": 3.304, "conditions": "at an unlisted temperature", "source": "High Temperatures-High Pressures 22, 453, 1990; COD 1510853"}, {"quantity": "c", "value": 3.846, "conditions": "at an unlisted temperature", "source": "High Temperatures-High Pressures 22, 453, 1990; COD 1510853"}], "calculated": {"learned potentials": [{"method": "MACE-MPA-0 (a learned potential that was trained on PBE), at its own relaxed structure and not DFT's", "program": "UPET 0.3.1; MACE 0.3.16; ASE 3.30", "calculation": "a look by learned potentials", "values": {"volume": 11.95}, "minus_measured": {"volume": -0.17}, "vCPU_hours": 0.21, "longest_run": "The learned potentials MACE-MPA-0, PET-MAD, PET-OMat and PET-OMATPES, relaxation in each (28 atoms): 31 s on 4 vCPUs (Intel Xeon)", "time_is_shared_with": ["PET-MAD", "PET-OMATPES", "PET-OMat"]}, {"method": "PET-MAD (a learned potential that was trained on r²SCAN), at its own relaxed structure and not DFT's", "program": "UPET 0.3.1; MACE 0.3.16; ASE 3.30", "calculation": "a look by learned potentials", "values": {"volume": 12.24}, "minus_measured": {"volume": 0.12}, "vCPU_hours": 0.21, "longest_run": "The learned potentials MACE-MPA-0, PET-MAD, PET-OMat and PET-OMATPES, relaxation in each (28 atoms): 31 s on 4 vCPUs (Intel Xeon)", "time_is_shared_with": ["PET-OMATPES", "PET-OMat", "MACE-MPA-0"]}, {"method": "PET-OMat (a learned potential that was trained on PBE), at its own relaxed structure and not DFT's", "program": "UPET 0.3.1; MACE 0.3.16; ASE 3.30", "calculation": "a look by learned potentials", "values": {"volume": 12.09}, "minus_measured": {"volume": -0.03}, "vCPU_hours": 0.21, "longest_run": "The learned potentials MACE-MPA-0, PET-MAD, PET-OMat and PET-OMATPES, relaxation in each (28 atoms): 31 s on 4 vCPUs (Intel Xeon)", "time_is_shared_with": ["PET-MAD", "PET-OMATPES", "MACE-MPA-0"]}, {"method": "PET-OMATPES (a learned potential that was trained on r²SCAN), at its own relaxed structure and not DFT's", "program": "UPET 0.3.1; MACE 0.3.16; ASE 3.30", "calculation": "a look by learned potentials", "values": {"volume": 12.15}, "minus_measured": {"volume": 0.03}, "vCPU_hours": 0.21, "longest_run": "The learned potentials MACE-MPA-0, PET-MAD, PET-OMat and PET-OMATPES, relaxation in each (28 atoms): 31 s on 4 vCPUs (Intel Xeon)", "time_is_shared_with": ["PET-MAD", "PET-OMat", "MACE-MPA-0"]}], "the local density approximation": [{"method": "LDA", "program": "our DFT code", "values": {"volume": 11.56, "a": 3.245, "c": 3.804}, "minus_measured": {"volume": -0.56, "a": -0.059, "c": -0.042}, "volume_above_measured_percent": -4.6, "vCPU_hours": 0.03, "longest_run": "Our DFT code, LDA relaxation (3 atoms, 7,200 k-points, 4 steps): 6 s on 4 vCPUs (AMD EPYC)"}], "GGAs": [{"method": "BLYP", "program": "our DFT code", "values": {"volume": 12.43, "a": 3.318, "c": 3.913}, "minus_measured": {"volume": 0.31, "a": 0.014, "c": 0.067}, "volume_above_measured_percent": 2.6, "vCPU_hours": 0.027, "longest_run": "Our DFT code, BLYP relaxation (3 atoms, 6,800 k-points, 5 steps): 7 s on 4 vCPUs (AMD EPYC)"}, {"method": "PBE", "program": "VASP 6.6.1", "values": {"volume": 12.09, "a": 3.294, "c": 3.862}, "minus_measured": {"volume": -0.03, "a": -0.01, "c": 0.016}, "volume_above_measured_percent": -0.2}, {"method": "PBE", "program": "our DFT code", "values": {"volume": 12.1, "a": 3.294, "c": 3.861}, "minus_measured": {"volume": -0.02, "a": -0.01, "c": 0.015}, "volume_above_measured_percent": -0.2, "vCPU_hours": 0.028, "longest_run": "Our DFT code, PBE relaxation (3 atoms, 6,800 k-points, 5 steps): 7 s on 4 vCPUs (AMD EPYC)"}, {"method": "PBEsol", "program": "our DFT code", "values": {"volume": 11.83, "a": 3.272, "c": 3.827}, "minus_measured": {"volume": -0.29, "a": -0.032, "c": -0.019}, "volume_above_measured_percent": -2.4, "vCPU_hours": 0.031, "longest_run": "Our DFT code, PBEsol relaxation (3 atoms, 6,800 k-points, 5 steps): 7 s on 4 vCPUs (AMD EPYC)"}, {"method": "PBEsol", "program": "VASP 6.6.1", "values": {"volume": 11.83, "a": 3.272, "c": 3.826}, "minus_measured": {"volume": -0.29, "a": -0.032, "c": -0.02}, "volume_above_measured_percent": -2.4}, {"method": "revPBE", "program": "our DFT code", "values": {"volume": 12.27, "a": 3.31, "c": 3.878}, "minus_measured": {"volume": 0.15, "a": 0.006, "c": 0.032}, "volume_above_measured_percent": 1.2, "vCPU_hours": 0.028, "longest_run": "Our DFT code, revPBE relaxation (3 atoms, 6,800 k-points, 5 steps): 7 s on 4 vCPUs (AMD EPYC)"}, {"method": "RPBE", "program": "our DFT code", "values": {"volume": 12.32, "a": 3.315, "c": 3.884}, "minus_measured": {"volume": 0.2, "a": 0.011, "c": 0.038}, "volume_above_measured_percent": 1.7, "vCPU_hours": 0.028, "longest_run": "Our DFT code, RPBE relaxation (3 atoms, 6,800 k-points, 4 steps): 6 s on 4 vCPUs (AMD EPYC)"}], "GGAs with dispersion forces": [{"method": "BEEF-vdW", "program": "VASP 6.6.1", "values": {"volume": 12.1, "a": 3.294, "c": 3.862}, "minus_measured": {"volume": -0.02, "a": -0.01, "c": 0.016}, "volume_above_measured_percent": -0.2}, {"method": "optB86b-vdW", "program": "VASP 6.6.1", "values": {"volume": 12.02, "a": 3.289, "c": 3.849}, "minus_measured": {"volume": -0.1, "a": -0.015, "c": 0.003}, "volume_above_measured_percent": -0.8}, {"method": "PBE+D3", "program": "our DFT code", "values": {"volume": 11.79, "a": 3.265, "c": 3.832}, "minus_measured": {"volume": -0.33, "a": -0.039, "c": -0.014}, "volume_above_measured_percent": -2.7, "vCPU_hours": 0.028, "longest_run": "Our DFT code, PBE+D3 relaxation (3 atoms, 6,800 k-points, 5 steps): 7 s on 4 vCPUs (AMD EPYC)"}, {"method": "rev-vdW-DF2", "program": "VASP 6.6.1", "values": {"volume": 12.0, "a": 3.286, "c": 3.85}, "minus_measured": {"volume": -0.12, "a": -0.018, "c": 0.004}, "volume_above_measured_percent": -1.0}, {"method": "revPBE+D3", "program": "our DFT code", "values": {"volume": 11.68, "a": 3.253, "c": 3.825}, "minus_measured": {"volume": -0.44, "a": -0.051, "c": -0.021}, "volume_above_measured_percent": -3.6, "vCPU_hours": 0.033, "longest_run": "Our DFT code, revPBE+D3 relaxation (3 atoms, 6,800 k-points, 5 steps): 10 s on 4 vCPUs (Intel Xeon)"}, {"method": "rVV10", "program": "VASP 6.6.1", "values": {"volume": 12.21, "a": 3.299, "c": 3.886}, "minus_measured": {"volume": 0.09, "a": -0.005, "c": 0.04}, "volume_above_measured_percent": 0.8}, {"method": "vdW-DF-cx", "program": "VASP 6.6.1", "values": {"volume": 11.96, "a": 3.286, "c": 3.837}, "minus_measured": {"volume": -0.16, "a": -0.018, "c": -0.009}, "volume_above_measured_percent": -1.3}, {"method": "vdW-DF2", "program": "VASP 6.6.1", "values": {"volume": 12.54, "a": 3.323, "c": 3.933}, "minus_measured": {"volume": 0.42, "a": 0.019, "c": 0.087}, "volume_above_measured_percent": 3.5}, {"method": "vdW-DF3-opt2", "program": "VASP 6.6.1", "values": {"volume": 11.96, "a": 3.282, "c": 3.845}, "minus_measured": {"volume": -0.16, "a": -0.022, "c": -0.001}, "volume_above_measured_percent": -1.3}], "meta-GGAs": [{"method": "LAK", "program": "VASP 6.6.1", "values": {"volume": 12.31, "a": 3.313, "c": 3.885}, "minus_measured": {"volume": 0.19, "a": 0.009, "c": 0.039}, "volume_above_measured_percent": 1.6}, {"method": "MS2", "program": "VASP 6.6.1", "values": {"volume": 11.96, "a": 3.275, "c": 3.862}, "minus_measured": {"volume": -0.16, "a": -0.029, "c": 0.016}, "volume_above_measured_percent": -1.3}, {"method": "revTPSS", "program": "VASP 6.6.1", "values": {"volume": 11.94, "a": 3.283, "c": 3.838}, "minus_measured": {"volume": -0.18, "a": -0.021, "c": -0.008}, "volume_above_measured_percent": -1.5}, {"method": "r²SCAN", "program": "our DFT code", "values": {"volume": 12.15, "a": 3.299, "c": 3.866}, "minus_measured": {"volume": 0.03, "a": -0.005, "c": 0.02}, "volume_above_measured_percent": 0.2, "vCPU_hours": 0.03, "longest_run": "Our DFT code, r²SCAN relaxation (3 atoms, 6,800 k-points, 4 steps): 7 s on 4 vCPUs (AMD EPYC)"}, {"method": "r²SCAN", "program": "VASP 6.6.1", "values": {"volume": 12.15, "a": 3.301, "c": 3.863}, "minus_measured": {"volume": 0.03, "a": -0.003, "c": 0.017}, "volume_above_measured_percent": 0.2}, {"method": "r²SCAN", "program": "ABINIT 10.8.3", "values": {"volume": 12.14, "a": 3.3, "c": 3.862}, "minus_measured": {"volume": 0.02, "a": -0.004, "c": 0.016}, "volume_above_measured_percent": 0.2}, {"method": "r²SCAN+D3", "program": "our DFT code", "values": {"volume": 12.0, "a": 3.286, "c": 3.851}, "minus_measured": {"volume": -0.12, "a": -0.018, "c": 0.005}, "volume_above_measured_percent": -1.0, "vCPU_hours": 0.041, "longest_run": "Our DFT code, r²SCAN+D3 relaxation (3 atoms, 6,800 k-points, 4 steps): 11 s on 4 vCPUs (Intel Xeon)"}, {"method": "r²SCAN+D4", "program": "our DFT code", "values": {"volume": 12.03, "a": 3.29, "c": 3.849}, "minus_measured": {"volume": -0.09, "a": -0.014, "c": 0.003}, "volume_above_measured_percent": -0.7, "vCPU_hours": 0.032, "longest_run": "Our DFT code, r²SCAN+D4 relaxation (3 atoms, 6,800 k-points, 4 steps): 7 s on 4 vCPUs (AMD EPYC)"}, {"method": "r²SCAN+rVV10", "program": "our DFT code", "values": {"volume": 12.09, "a": 3.294, "c": 3.859}, "minus_measured": {"volume": -0.03, "a": -0.01, "c": 0.013}, "volume_above_measured_percent": -0.3, "vCPU_hours": 0.069, "longest_run": "Our DFT code, r²SCAN+rVV10 relaxation (3 atoms, 6,800 k-points, 4 steps): 9 s on 16 vCPUs (Intel Xeon)"}, {"method": "SCAN", "program": "VASP 6.6.1", "values": {"volume": 12.04, "a": 3.289, "c": 3.855}, "minus_measured": {"volume": -0.08, "a": -0.015, "c": 0.009}, "volume_above_measured_percent": -0.7}], "hybrid functionals": [{"method": "B3LYP", "program": "our DFT code", "values": {"volume": 12.26, "a": 3.306, "c": 3.884}, "minus_measured": {"volume": 0.14, "a": 0.002, "c": 0.038}, "volume_above_measured_percent": 1.1, "vCPU_hours": 0.33, "longest_run": "Our DFT code, B3LYP relaxation (3 atoms, 800 k-points, 6 steps): 67 s on 16 vCPUs (Intel Xeon)"}, {"method": "HSE06", "program": "our DFT code", "values": {"volume": 12.01, "a": 3.289, "c": 3.847}, "minus_measured": {"volume": -0.11, "a": -0.015, "c": 0.001}, "volume_above_measured_percent": -0.9, "vCPU_hours": 0.68, "longest_run": "Our DFT code, HSE06 relaxation (3 atoms, 800 k-points, 6 steps): 2.4 min on 16 vCPUs (AMD EPYC)"}, {"method": "HSE06", "program": "VASP 6.6.1", "values": {"volume": 12.0, "a": 3.286, "c": 3.851}, "minus_measured": {"volume": -0.12, "a": -0.018, "c": 0.005}, "volume_above_measured_percent": -1.0}, {"method": "HSE06+D3", "program": "our DFT code", "values": {"volume": 11.63, "a": 3.252, "c": 3.808}, "minus_measured": {"volume": -0.49, "a": -0.052, "c": -0.038}, "volume_above_measured_percent": -4.1, "vCPU_hours": 0.37, "longest_run": "Our DFT code, HSE06+D3 relaxation (3 atoms, 800 k-points, 6 steps): 67 s on 16 vCPUs (AMD EPYC)"}, {"method": "HSEsol", "program": "our DFT code", "values": {"volume": 11.83, "a": 3.274, "c": 3.824}, "minus_measured": {"volume": -0.29, "a": -0.03, "c": -0.022}, "volume_above_measured_percent": -2.4, "vCPU_hours": 0.34, "longest_run": "Our DFT code, HSEsol relaxation (3 atoms, 800 k-points, 6 steps): 69 s on 16 vCPUs (AMD EPYC)"}, {"method": "PBE0", "program": "our DFT code", "values": {"volume": 12.01, "a": 3.288, "c": 3.846}, "minus_measured": {"volume": -0.11, "a": -0.016, "c": 0.0}, "volume_above_measured_percent": -0.9, "vCPU_hours": 0.4, "longest_run": "Our DFT code, PBE0 relaxation (3 atoms, 800 k-points, 6 steps): 82 s on 16 vCPUs (Intel Xeon)"}, {"method": "r²SCAN0", "program": "our DFT code", "values": {"volume": 12.06, "a": 3.294, "c": 3.851}, "minus_measured": {"volume": -0.06, "a": -0.01, "c": 0.005}, "volume_above_measured_percent": -0.5, "vCPU_hours": 0.61, "longest_run": "Our DFT code, r²SCAN0 relaxation (3 atoms, 800 k-points, 6 steps): 2.1 min on 16 vCPUs (Intel Xeon)"}, {"method": "r²SCANh", "program": "our DFT code", "values": {"volume": 12.11, "a": 3.296, "c": 3.861}, "minus_measured": {"volume": -0.01, "a": -0.008, "c": 0.015}, "volume_above_measured_percent": -0.1, "vCPU_hours": 0.38, "longest_run": "Our DFT code, r²SCANh relaxation (3 atoms, 800 k-points, 5 steps): 78 s on 16 vCPUs (Intel Xeon)"}]}, "without_a_value": [{"methods": ["AM05 in VASP"], "why": "Our set-up doesn't run it."}, {"methods": ["optB88-vdW in VASP"], "why": "Our set-up doesn't run it."}, {"methods": ["r²SCAN-L in VASP"], "why": "Our set-up doesn't run it."}, {"methods": ["OFR2 in VASP"], "why": "Our set-up doesn't run it."}]}